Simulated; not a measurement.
{"formula": "HfRh", "space_group": "Pm-3m", "property": "formation and cohesive energy", "units": {"formation energy": "eV per atom", "cohesive energy": "eV per atom"}, "notes": ["A measured enthalpy of formation is usually for about 298 K, and from the elements in their standard states. It includes zero-point motion and the heat that the compound and its elements take up from 0 K, which a calculated formation energy leaves out.", "The measured volume is a single paper's, mostly at room temperature, and other papers' can differ from it by 1 or 2%.", "The starting structure is a measured one from the Crystallography Open Database, with 2 atoms in the primitive cell.", "Each ground state has the lowest of a few collinear magnetic orders, which needn't be the real crystal's.", "A method without structure_from relaxed the crystal itself. Its time sums all of its runs on this crystal, with any search of magnetic orders. A method with structure_from starts from that ground state, whose runs its time leaves out, and so does one with relaxed_again_from, which then relaxes the crystal by its own method. Runs on elements and free atoms, which many crystals share, are mostly left out too. Machines differ, so like runs' times can differ severalfold. K-points are counted before symmetry."], "notes_on_several_methods": [{"methods": ["r²SCAN in our DFT code", "r²SCAN in VASP 6.6.1", "r²SCAN+rVV10", "r²SCAN+rVV10, corrected for spin–orbit coupling", "r²SCAN, corrected for spin–orbit coupling"], "note": "In tests, the formation energies of hafnium's oxides and nitrides differed by up to 0.07 eV per atom between programs that used the same functional."}], "measured": [{"quantity": "enthalpy of formation", "value": -0.996, "conditions": "give or take 0.023, taken here to be of the form with space group Pm-3m", "source": "quoted by Wang et al., RSC Advances, 2017"}, {"quantity": "cohesive energy", "value": 7.09, "conditions": "as an enthalpy, which we made from the first enthalpy of formation above and the elements' measured enthalpies of atomisation at 298 K", "source": "for the elements, Li, A Compendium of Geochemistry, 2000, Table I-2, mostly from the NBS tables of 1982", "remark": "Vibrations, and the free atoms' spin–orbit coupling, usually put such a value below the cohesive energy that is calculated without them, most of all with light or with heavy elements."}], "calculated": {"learned potentials": [{"method": "MACE-MPA-0 (a learned potential that was trained on PBE), at its own relaxed structure and not DFT's", "program": "UPET 0.3.1; MACE 0.3.16; ASE 3.30", "values": {"formation energy": -0.877}, "minus_measured": {"formation energy": 0.119}, "vCPU_hours": 0.33, "longest_run": "The learned potentials MACE-MPA-0, PET-MAD, PET-OMat and PET-OMATPES, relaxation in each (2 atoms): 31 s on 4 vCPUs (AMD EPYC)", "time_is_shared_with": ["PET-MAD", "PET-OMATPES", "PET-OMat"]}, {"method": "PET-MAD (a learned potential that was trained on r²SCAN), at its own relaxed structure and not DFT's", "program": "UPET 0.3.1; MACE 0.3.16; ASE 3.30", "values": {"formation energy": -0.875}, "minus_measured": {"formation energy": 0.121}, "vCPU_hours": 0.33, "longest_run": "The learned potentials MACE-MPA-0, PET-MAD, PET-OMat and PET-OMATPES, relaxation in each (2 atoms): 31 s on 4 vCPUs (AMD EPYC)", "time_is_shared_with": ["PET-OMATPES", "PET-OMat", "MACE-MPA-0"]}, {"method": "PET-OMat (a learned potential that was trained on PBE), at its own relaxed structure and not DFT's", "program": "UPET 0.3.1; MACE 0.3.16; ASE 3.30", "values": {"formation energy": -0.833}, "minus_measured": {"formation energy": 0.163}, "vCPU_hours": 0.33, "longest_run": "The learned potentials MACE-MPA-0, PET-MAD, PET-OMat and PET-OMATPES, relaxation in each (2 atoms): 31 s on 4 vCPUs (AMD EPYC)", "time_is_shared_with": ["PET-MAD", "PET-OMATPES", "MACE-MPA-0"]}, {"method": "PET-OMATPES (a learned potential that was trained on r²SCAN), at its own relaxed structure and not DFT's", "program": "UPET 0.3.1; MACE 0.3.16; ASE 3.30", "values": {"formation energy": -0.902}, "minus_measured": {"formation energy": 0.094}, "vCPU_hours": 0.33, "longest_run": "The learned potentials MACE-MPA-0, PET-MAD, PET-OMat and PET-OMATPES, relaxation in each (2 atoms): 31 s on 4 vCPUs (AMD EPYC)", "time_is_shared_with": ["PET-MAD", "PET-OMat", "MACE-MPA-0"]}], "the local density approximation": [{"method": "LDA", "program": "our DFT code", "notes": ["Its PAW files were made for PBE, and in tests two programs' LDA formation energies typically differed by 0.01 eV per atom, and by 0.02 in oxides."], "values": {"formation energy": -0.825}, "minus_measured": {"formation energy": 0.171}, "volume_above_measured_percent": -2.1, "magnetic_order": "none", "vCPU_hours": 0.1, "longest_run": "Our DFT code, LDA single point (4 atoms, 1,024 k-points, spin-polarised, light settings): 18 s on 4 vCPUs (AMD EPYC)"}], "GGAs": [{"method": "AM05", "program": "VASP 6.6.1", "values": {"formation energy": -0.817}, "minus_measured": {"formation energy": 0.179}, "volume_above_measured_percent": -0.1, "magnetic_order": "none"}, {"method": "BLYP", "program": "our DFT code", "values": {"formation energy": -0.861}, "minus_measured": {"formation energy": 0.135}, "volume_above_measured_percent": 8.4, "magnetic_order": "none", "vCPU_hours": 0.09, "longest_run": "Our DFT code, BLYP single point (4 atoms, 1,024 k-points, spin-polarised, light settings): 18 s on 4 vCPUs (AMD EPYC)"}, {"method": "PBE", "program": "VASP 6.6.1", "values": {"formation energy": -0.832}, "minus_measured": {"formation energy": 0.164}, "volume_above_measured_percent": 4.1, "magnetic_order": "none"}, {"method": "PBE", "program": "our DFT code", "values": {"formation energy": -0.823}, "minus_measured": {"formation energy": 0.173}, "volume_above_measured_percent": 4.5, "magnetic_order": "none", "vCPU_hours": 0.093, "longest_run": "Our DFT code, PBE single point (4 atoms, 1,024 k-points, spin-polarised, light settings): 21 s on 4 vCPUs (AMD EPYC)"}, {"method": "PBEsol", "program": "our DFT code", "values": {"formation energy": -0.818}, "minus_measured": {"formation energy": 0.178}, "volume_above_measured_percent": 0.5, "magnetic_order": "none", "vCPU_hours": 0.096, "longest_run": "Our DFT code, PBEsol single point (4 atoms, 1,024 k-points, spin-polarised, light settings): 19 s on 4 vCPUs (AMD EPYC)"}, {"method": "PBEsol", "program": "VASP 6.6.1", "values": {"formation energy": -0.828}, "minus_measured": {"formation energy": 0.168}, "volume_above_measured_percent": 0.2, "magnetic_order": "none"}, {"method": "revPBE", "program": "our DFT code", "values": {"formation energy": -0.821}, "minus_measured": {"formation energy": 0.175}, "volume_above_measured_percent": 6.0, "magnetic_order": "none", "vCPU_hours": 0.084, "longest_run": "Our DFT code, revPBE single point (4 atoms, 1,024 k-points, spin-polarised, light settings): 18 s on 4 vCPUs (AMD EPYC)"}, {"method": "RPBE", "program": "our DFT code", "values": {"formation energy": -0.82}, "minus_measured": {"formation energy": 0.176}, "volume_above_measured_percent": 6.7, "magnetic_order": "none", "vCPU_hours": 0.11, "longest_run": "Our DFT code, RPBE single point (4 atoms, 1,024 k-points, spin-polarised, light settings): 20 s on 4 vCPUs (AMD EPYC)"}], "GGAs with dispersion forces": [{"method": "BEEF-vdW", "program": "VASP 6.6.1", "values": {"formation energy": -0.838}, "minus_measured": {"formation energy": 0.158}, "volume_above_measured_percent": 4.8, "magnetic_order": "none"}, {"method": "optB86b-vdW", "program": "VASP 6.6.1", "values": {"formation energy": -0.842}, "minus_measured": {"formation energy": 0.154}, "volume_above_measured_percent": 1.7, "magnetic_order": "none"}, {"method": "optB88-vdW", "program": "VASP 6.6.1", "values": {"formation energy": -0.859}, "minus_measured": {"formation energy": 0.137}, "volume_above_measured_percent": 3.2, "magnetic_order": "none"}, {"method": "PBE+D3", "program": "our DFT code", "values": {"formation energy": -0.823}, "minus_measured": {"formation energy": 0.173}, "volume_above_measured_percent": 1.4, "magnetic_order": "none", "vCPU_hours": 0.098, "longest_run": "Our DFT code, PBE+D3 single point (4 atoms, 1,024 k-points, spin-polarised, light settings): 20 s on 4 vCPUs (AMD EPYC)"}, {"method": "rev-vdW-DF2", "program": "VASP 6.6.1", "values": {"formation energy": -0.843}, "minus_measured": {"formation energy": 0.153}, "volume_above_measured_percent": 1.9, "magnetic_order": "none"}, {"method": "revPBE+D3", "program": "our DFT code", "values": {"formation energy": -0.813}, "minus_measured": {"formation energy": 0.183}, "volume_above_measured_percent": 0.4, "magnetic_order": "none", "vCPU_hours": 0.12, "longest_run": "Our DFT code, revPBE+D3 single point (4 atoms, 1,024 k-points, spin-polarised, light settings): 28 s on 4 vCPUs (Intel Xeon)"}, {"method": "rVV10", "program": "VASP 6.6.1", "values": {"formation energy": -0.826}, "minus_measured": {"formation energy": 0.17}, "volume_above_measured_percent": 6.1, "magnetic_order": "none"}, {"method": "vdW-DF-cx", "program": "VASP 6.6.1", "values": {"formation energy": -0.837}, "minus_measured": {"formation energy": 0.159}, "volume_above_measured_percent": 0.5, "magnetic_order": "none"}, {"method": "vdW-DF2", "program": "VASP 6.6.1", "values": {"formation energy": -0.848}, "minus_measured": {"formation energy": 0.148}, "volume_above_measured_percent": 10.8, "magnetic_order": "none"}, {"method": "vdW-DF3-opt2", "program": "VASP 6.6.1", "values": {"formation energy": -0.843}, "minus_measured": {"formation energy": 0.153}, "volume_above_measured_percent": 1.6, "magnetic_order": "none"}, {"method": "BEEF-vdW, with its ensemble's spread", "program": "VASP 6.6.1", "relaxed_again_from": "r²SCAN", "uncertainty_of_the_calculation": {"formation energy": 0.05}, "values": {"formation energy": -0.838}, "minus_measured": {"formation energy": 0.158}}], "meta-GGAs": [{"method": "LAK", "program": "VASP 6.6.1", "values": {"formation energy": -0.857}, "minus_measured": {"formation energy": 0.139}, "volume_above_measured_percent": 6.4, "magnetic_order": "none"}, {"method": "MS2", "program": "VASP 6.6.1", "values": {"formation energy": -0.812}, "minus_measured": {"formation energy": 0.184}, "volume_above_measured_percent": 0.2, "magnetic_order": "none"}, {"method": "OFR2", "program": "VASP 6.6.1", "notes": ["In our tests this functional took one or more elements, which it isn't run on, to energies that seem too low by over 0.1 eV per atom. A compound could do the same."], "values": {"formation energy": -0.822}, "minus_measured": {"formation energy": 0.174}, "volume_above_measured_percent": 0.8, "magnetic_order": "none"}, {"method": "revTPSS", "program": "VASP 6.6.1", "notes": ["In our tests this functional took one or more elements, which it isn't run on, to energies that seem too low by over 0.1 eV per atom. A compound could do the same."], "values": {"formation energy": -0.816}, "minus_measured": {"formation energy": 0.18}, "volume_above_measured_percent": 0.5, "magnetic_order": "none"}, {"method": "r²SCAN", "program": "our DFT code", "values": {"formation energy": -0.875, "cohesive energy": 6.78}, "minus_measured": {"formation energy": 0.121, "cohesive energy": -0.31}, "volume_above_measured_percent": 2.5, "magnetic_order": "none", "vCPU_hours": 0.093, "longest_run": "Our DFT code, r²SCAN single point (4 atoms, 1,024 k-points, spin-polarised, light settings): 24 s on 4 vCPUs (AMD EPYC)"}, {"method": "r²SCAN", "program": "VASP 6.6.1", "values": {"formation energy": -0.893, "cohesive energy": 6.82}, "minus_measured": {"formation energy": 0.103, "cohesive energy": -0.27}, "volume_above_measured_percent": 2.0, "magnetic_order": "none"}, {"method": "r²SCAN", "program": "ABINIT 10.8.3", "values": {"formation energy": -0.9}, "minus_measured": {"formation energy": 0.096}, "volume_above_measured_percent": 2.2, "magnetic_order": "none"}, {"method": "r²SCAN+D3", "program": "our DFT code", "values": {"formation energy": -0.877}, "minus_measured": {"formation energy": 0.119}, "volume_above_measured_percent": 1.2, "magnetic_order": "none", "vCPU_hours": 0.12, "longest_run": "Our DFT code, r²SCAN+D3 single point (4 atoms, 1,024 k-points, spin-polarised, light settings): 33 s on 4 vCPUs (AMD EPYC)"}, {"method": "r²SCAN+D4", "program": "our DFT code", "values": {"formation energy": -0.849}, "minus_measured": {"formation energy": 0.147}, "volume_above_measured_percent": 1.9, "magnetic_order": "none", "vCPU_hours": 0.12, "longest_run": "Our DFT code, r²SCAN+D4 single point (4 atoms, 1,024 k-points, spin-polarised, light settings): 32 s on 4 vCPUs (Intel Xeon)"}, {"method": "r²SCAN+rVV10", "program": "our DFT code", "values": {"formation energy": -0.875, "cohesive energy": 7.13}, "minus_measured": {"formation energy": 0.121, "cohesive energy": 0.04}, "volume_above_measured_percent": 1.4, "magnetic_order": "none", "vCPU_hours": 0.093, "longest_run": "Our DFT code, r²SCAN+rVV10 single point (4 atoms, 1,024 k-points, spin-polarised, light settings): 15 s on 4 vCPUs (AMD EPYC)"}, {"method": "SCAN", "program": "VASP 6.6.1", "values": {"formation energy": -0.939}, "minus_measured": {"formation energy": 0.057}, "volume_above_measured_percent": 0.2, "magnetic_order": "none"}, {"method": "r²SCAN+rVV10, corrected for spin–orbit coupling", "program": "our DFT code", "structure_from": "r²SCAN+rVV10", "spin_orbit_shift_from": {"formation energy": "r²SCAN+rVV10+SOC in our DFT code", "cohesive energy": "r²SCAN+rVV10+SOC in our DFT code"}, "values": {"formation energy": -0.882}, "minus_measured": {"formation energy": 0.114}, "vCPU_hours": 0.022, "longest_run": "Our DFT code, r²SCAN+rVV10+SOC single point with density of states (2 atoms, 4,000 k-points): 20 s on 4 vCPUs (AMD EPYC)"}, {"method": "r²SCAN, corrected for spin–orbit coupling", "program": "our DFT code", "structure_from": "r²SCAN", "spin_orbit_shift_from": {"formation energy": "r²SCAN+SOC in our DFT code", "cohesive energy": "r²SCAN+SOC in our DFT code"}, "values": {"formation energy": -0.882}, "minus_measured": {"formation energy": 0.114}, "vCPU_hours": 0.018, "longest_run": "Our DFT code, r²SCAN+SOC single point with density of states (2 atoms, 4,000 k-points): 16 s on 4 vCPUs (AMD EPYC 9R45)"}], "hybrid functionals": [{"method": "B3LYP", "program": "our DFT code", "values": {"formation energy": -1.002}, "minus_measured": {"formation energy": -0.006}, "volume_above_measured_percent": 6.0, "magnetic_order": "ferromagnetic", "vCPU_hours": 4.2, "longest_run": "Our DFT code, B3LYP relaxation (2 atoms, 1,372 k-points, spin-polarised, 5 steps): 5.9 min on 16 vCPUs (AMD EPYC)"}, {"method": "HSE06", "program": "our DFT code", "values": {"formation energy": -0.983}, "minus_measured": {"formation energy": 0.013}, "volume_above_measured_percent": 2.7, "magnetic_order": "ferromagnetic", "vCPU_hours": 2.9, "longest_run": "Our DFT code, HSE06 relaxation (2 atoms, 1,372 k-points, spin-polarised, 4 steps): 4.1 min on 16 vCPUs (AMD EPYC)"}, {"method": "HSE06", "program": "VASP 6.6.1", "values": {"formation energy": -0.979}, "minus_measured": {"formation energy": 0.017}, "volume_above_measured_percent": 1.6, "magnetic_order": "none", "notes_on_the_results": {"notes": ["Its formation energy is from hcp Hf (space group P6_3/mmc) and fcc Rh (space group Fm-3m, ferromagnetic in the lowest state that our search found in HSE06, unlike the real metal)."]}}, {"method": "HSE06+D3", "program": "our DFT code", "values": {"formation energy": -1.001}, "minus_measured": {"formation energy": -0.005}, "volume_above_measured_percent": -1.3, "magnetic_order": "ferromagnetic", "vCPU_hours": 3.9, "longest_run": "Our DFT code, HSE06+D3 relaxation (2 atoms, 1,372 k-points, spin-polarised, 5 steps): 7.5 min on 16 vCPUs (Intel Xeon)"}, {"method": "HSEsol", "program": "our DFT code", "values": {"formation energy": -0.979}, "minus_measured": {"formation energy": 0.017}, "volume_above_measured_percent": 0.3, "magnetic_order": "ferromagnetic", "vCPU_hours": 3.3, "longest_run": "Our DFT code, HSEsol relaxation (2 atoms, 1,372 k-points, spin-polarised, 5 steps): 5.3 min on 16 vCPUs (AMD EPYC)"}, {"method": "PBE0", "program": "our DFT code", "values": {"formation energy": -0.995}, "minus_measured": {"formation energy": 0.001}, "volume_above_measured_percent": 2.9, "magnetic_order": "ferromagnetic", "vCPU_hours": 4.8, "longest_run": "Our DFT code, PBE0 relaxation (2 atoms, 1,372 k-points, spin-polarised, 4 steps): 11 min on 16 vCPUs (AMD EPYC)"}, {"method": "r²SCAN0", "program": "our DFT code", "values": {"formation energy": -1.081}, "minus_measured": {"formation energy": -0.085}, "volume_above_measured_percent": 3.6, "magnetic_order": "ferromagnetic", "vCPU_hours": 3.4, "longest_run": "Our DFT code, r²SCAN0 relaxation (2 atoms, 1,372 k-points, spin-polarised, 5 steps): 6.8 min on 16 vCPUs (AMD EPYC)"}, {"method": "r²SCANh", "program": "our DFT code", "values": {"formation energy": -0.95}, "minus_measured": {"formation energy": 0.046}, "volume_above_measured_percent": 2.3, "magnetic_order": "ferromagnetic", "vCPU_hours": 3.8, "longest_run": "Our DFT code, r²SCANh relaxation (2 atoms, 1,372 k-points, spin-polarised, 4 steps): 6.1 min on 16 vCPUs (AMD EPYC)"}, {"method": "HSE06, corrected for spin–orbit coupling", "program": "our DFT code", "structure_from": "HSE06", "spin_orbit_shift_from": {"formation energy": "r²SCAN+SOC in our DFT code"}, "values": {"formation energy": -0.99}, "minus_measured": {"formation energy": 0.006}, "vCPU_hours": 0.019, "longest_run": "Our DFT code, r²SCAN+SOC single point with density of states (2 atoms, 4,000 k-points): 17 s on 4 vCPUs (AMD EPYC)"}], "the RPA": [{"method": "RPA", "program": "VASP 6.6.1", "structure_from": "r²SCAN", "uncertainty_of_the_calculation": {"formation energy": 0.03, "cohesive energy": 0.19}, "notes": ["The RPA's orbitals, r²SCAN's and not PBEsol's, were chosen here partly because they matched measured energies and volumes slightly better, in tests that may have included this crystal."], "values": {"formation energy": -0.84, "cohesive energy": 6.84}, "minus_measured": {"formation energy": 0.16, "cohesive energy": -0.25}}]}, "without_a_value": [{"methods": ["r²SCAN-L in VASP"], "why": "It gave no result. The electrons settled in another state when the bands were calculated."}, {"methods": ["AFQMC on cohesion, on r²SCAN in our DFT code"], "why": "Our set-up doesn't run it: AFQMC isn't set up for Hf, for want of an atomic dataset with which its Hartree–Fock and RPA parts are known to be sound."}, {"methods": ["diffusion Monte Carlo on cohesion, on r²SCAN in our DFT code"], "why": "Our set-up doesn't run it: This tool has no energy for a free atom of Hf."}]}